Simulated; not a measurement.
{"formula": "NiCl2", "space_group": "R-3m", "property": "magnetic order and moments", "units": {"spin moment of Ni": "μB"}, "notes": ["A real order can be non-collinear, or repeat over a longer distance than any of the few arrangements that are calculated.", "An ordered moment that is measured by neutrons includes the orbital part, and in an antiferromagnet is lowered by zero-point fluctuations of the spins, while a calculated one is the spin within a sphere.", "An atom's calculated moment is the spin within a sphere whose radius is about 0.4 of its shortest bond. That isn't what is measured: in an ionic crystal it leaves out part of the ion's spin, a tenth in one test. So no difference from a measured moment is worked out.", "A calculated order is given here only by its sort, so an antiferromagnetic one may have another pattern than the measured one.", "The measured volume is a single paper's, mostly at room temperature, and other papers' can differ from it by 1 or 2%.", "A ground state's magnetic order is among collinear orders.", "A ground state's spin moment of Ni is of the spin within an atomic sphere.", "A hybrid's magnetic order is among a few collinear orders from r²SCAN's search.", "The starting structure is a measured one from the Crystallography Open Database, with 3 atoms in the primitive cell.", "The ground states with a U are in r²SCAN+U+rVV10 (U = 2.4 eV on Ni) and PBE+U (U = 6.2 eV on Ni).", "Each ground state has the lowest of a few collinear magnetic orders, which needn't be the real crystal's.", "A method without structure_from relaxed the crystal itself. Its time sums all of its runs on this crystal, with any search of magnetic orders. A method with structure_from starts from that ground state, whose runs its time leaves out, and so does one with relaxed_again_from, which then relaxes the crystal by its own method. Runs on elements and free atoms, which many crystals share, are mostly left out too. Machines differ, so like runs' times can differ severalfold. K-points are counted before symmetry."], "caution": "Some of these results are doubtful; see the notes after them.", "measured": [{"quantity": "magnetic order", "value": "antiferromagnetic", "conditions": "with ferromagnetic layers stacked antiferromagnetically, at low temperature", "source": "quoted by McGuire, arXiv:1704.08225, 2017"}, {"quantity": "ordered moment of Ni", "value": 2.11, "source": "quoted by McGuire, arXiv:1704.08225, 2017"}], "calculated": {"the local density approximation": [{"method": "LDA", "program": "our DFT code", "values": {"magnetic order": "antiferromagnetic", "spin moment of Ni": 1.36}, "volume_above_measured_percent": -12.2, "vCPU_hours": 0.19, "longest_run": "Our DFT code, LDA relaxation (3 atoms, 338 k-points, spin-polarised, 10 steps): 49 s on 4 vCPUs (AMD EPYC)"}], "GGAs": [{"method": "AM05", "program": "VASP 6.6.1", "qualified_as": {"magnetic order": "undecided"}, "caution": "Some of these results are doubtful; see the notes after them.", "values": {"magnetic order": "ferromagnetic", "spin moment of Ni": 1.43}, "volume_above_measured_percent": 53.7}, {"method": "BLYP", "program": "our DFT code", "qualified_as": {"magnetic order": "undecided"}, "caution": "Some of these results are doubtful; see the notes after them.", "values": {"magnetic order": "ferromagnetic", "spin moment of Ni": 1.49}, "volume_above_measured_percent": 86.1, "vCPU_hours": 0.39, "longest_run": "Our DFT code, BLYP relaxation, unconverged (3 atoms, 196 k-points, spin-polarised, 30 steps): 59 s on 4 vCPUs (AMD EPYC)"}, {"method": "PBE", "program": "VASP 6.6.1", "qualified_as": {"magnetic order": "undecided"}, "values": {"magnetic order": "ferromagnetic", "spin moment of Ni": 1.48}, "volume_above_measured_percent": 16.1}, {"method": "PBE", "program": "our DFT code", "qualified_as": {"magnetic order": "undecided"}, "values": {"magnetic order": "antiferromagnetic", "spin moment of Ni": 1.48}, "volume_above_measured_percent": 15.7, "vCPU_hours": 0.22, "longest_run": "Our DFT code, PBE relaxation (6 atoms, 100 k-points, spin-polarised, 13 steps): 56 s on 4 vCPUs (Intel Xeon)"}, {"method": "PBEsol", "program": "our DFT code", "values": {"magnetic order": "antiferromagnetic", "spin moment of Ni": 1.43}, "volume_above_measured_percent": -0.3, "vCPU_hours": 0.23, "longest_run": "Our DFT code, PBEsol relaxation (6 atoms, 361 k-points, spin-polarised, 11 steps): 1.8 min on 4 vCPUs (AMD EPYC)"}, {"method": "PBEsol", "program": "VASP 6.6.1", "qualified_as": {"magnetic order": "undecided"}, "values": {"magnetic order": "antiferromagnetic", "spin moment of Ni": 1.44}, "volume_above_measured_percent": 0.4}, {"method": "revPBE", "program": "our DFT code", "qualified_as": {"magnetic order": "undecided"}, "caution": "Some of these results are doubtful; see the notes after them.", "values": {"magnetic order": "ferromagnetic", "spin moment of Ni": 1.5}, "volume_above_measured_percent": 40.8, "vCPU_hours": 0.17, "longest_run": "Our DFT code, revPBE relaxation (3 atoms, 196 k-points, spin-polarised, 22 steps): 39 s on 4 vCPUs (AMD EPYC)"}, {"method": "RPBE", "program": "our DFT code", "qualified_as": {"magnetic order": "undecided"}, "caution": "Some of these results are doubtful; see the notes after them.", "values": {"magnetic order": "ferromagnetic", "spin moment of Ni": 1.51}, "volume_above_measured_percent": 29.3, "vCPU_hours": 0.14, "longest_run": "Our DFT code, RPBE relaxation (6 atoms, 289 k-points, spin-polarised, 2 steps): 17 s on 4 vCPUs (AMD EPYC)"}], "GGAs with dispersion forces": [{"method": "BEEF-vdW", "program": "VASP 6.6.1", "values": {"magnetic order": "antiferromagnetic", "spin moment of Ni": 1.5}, "volume_above_measured_percent": 6.8}, {"method": "optB86b-vdW", "program": "VASP 6.6.1", "values": {"magnetic order": "antiferromagnetic", "spin moment of Ni": 1.45}, "volume_above_measured_percent": -4.4}, {"method": "optB88-vdW", "program": "VASP 6.6.1", "values": {"magnetic order": "antiferromagnetic", "spin moment of Ni": 1.46}, "volume_above_measured_percent": -2.6}, {"method": "PBE+D3", "program": "our DFT code", "caution": "Some of these results are doubtful; see the notes after them.", "values": {"magnetic order": "antiferromagnetic", "spin moment of Ni": 1.47}, "volume_above_measured_percent": -3.7, "vCPU_hours": 0.14, "longest_run": "Our DFT code, PBE+D3 single point with band energies (6 atoms, 392 k-points, bands at 60 k-points, spin-polarised): 41 s on 4 vCPUs (AMD EPYC)", "notes_on_the_results": {"notes": ["D3's coefficients change steeply with this crystal's size, which may have given it a false cell, energy, modulus or magnetic order."]}}, {"method": "rev-vdW-DF2", "program": "VASP 6.6.1", "values": {"magnetic order": "antiferromagnetic", "spin moment of Ni": 1.45}, "volume_above_measured_percent": -4.0}, {"method": "revPBE+D3", "program": "our DFT code", "caution": "Some of these results are doubtful; see the notes after them.", "values": {"magnetic order": "antiferromagnetic", "spin moment of Ni": 1.48}, "volume_above_measured_percent": -5.3, "vCPU_hours": 0.13, "longest_run": "Our DFT code, revPBE+D3 relaxation (6 atoms, 432 k-points, spin-polarised, 6 steps): 29 s on 4 vCPUs (AMD EPYC)", "notes_on_the_results": {"notes": ["D3's coefficients change steeply with this crystal's size, which may have given it a false cell, energy, modulus or magnetic order."]}}, {"method": "rVV10", "program": "VASP 6.6.1", "values": {"magnetic order": "antiferromagnetic", "spin moment of Ni": 1.48}, "volume_above_measured_percent": -1.8}, {"method": "vdW-DF-cx", "program": "VASP 6.6.1", "values": {"magnetic order": "antiferromagnetic", "spin moment of Ni": 1.44}, "volume_above_measured_percent": -4.7}, {"method": "vdW-DF2", "program": "VASP 6.6.1", "values": {"magnetic order": "antiferromagnetic", "spin moment of Ni": 1.49}, "volume_above_measured_percent": 7.1}, {"method": "vdW-DF3-opt2", "program": "VASP 6.6.1", "values": {"magnetic order": "antiferromagnetic", "spin moment of Ni": 1.44}, "volume_above_measured_percent": -5.4}], "meta-GGAs": [{"method": "LAK", "program": "VASP 6.6.1", "qualified_as": {"magnetic order": "undecided"}, "values": {"magnetic order": "ferromagnetic", "spin moment of Ni": 1.66}, "volume_above_measured_percent": 2.9}, {"method": "MS2", "program": "VASP 6.6.1", "qualified_as": {"magnetic order": "undecided"}, "values": {"magnetic order": "ferromagnetic", "spin moment of Ni": 1.61}, "volume_above_measured_percent": 5.5}, {"method": "revTPSS", "program": "VASP 6.6.1", "qualified_as": {"magnetic order": "undecided"}, "caution": "Some of these results are doubtful; see the notes after them.", "values": {"magnetic order": "ferromagnetic", "spin moment of Ni": 1.53}, "volume_above_measured_percent": 23.2}, {"method": "r²SCAN", "program": "our DFT code", "values": {"magnetic order": "antiferromagnetic", "spin moment of Ni": 1.59}, "volume_above_measured_percent": 2.5, "vCPU_hours": 0.23, "longest_run": "Our DFT code, r²SCAN relaxation (3 atoms, 196 k-points, spin-polarised, 10 steps): 22 s on 4 vCPUs (AMD EPYC)"}, {"method": "r²SCAN", "program": "VASP 6.6.1", "qualified_as": {"magnetic order": "undecided"}, "values": {"magnetic order": "ferromagnetic", "spin moment of Ni": 1.6}, "volume_above_measured_percent": 2.6}, {"method": "r²SCAN", "program": "ABINIT 10.8.3", "values": {"magnetic order": "antiferromagnetic", "spin moment of Ni": 1.6}, "volume_above_measured_percent": 3.7}, {"method": "r²SCAN+D3", "program": "our DFT code", "values": {"magnetic order": "antiferromagnetic", "spin moment of Ni": 1.59}, "volume_above_measured_percent": -2.9, "vCPU_hours": 0.28, "longest_run": "Our DFT code, r²SCAN+D3 single point with band energies (6 atoms, 392 k-points, bands at 60 k-points, spin-polarised): 27 s on 4 vCPUs (Intel Xeon)"}, {"method": "r²SCAN+D4", "program": "our DFT code", "values": {"magnetic order": "antiferromagnetic", "spin moment of Ni": 1.59}, "volume_above_measured_percent": -2.0, "vCPU_hours": 0.26, "longest_run": "Our DFT code, r²SCAN+D4 single point with band energies (6 atoms, 392 k-points, bands at 47 k-points, spin-polarised): 45 s on 4 vCPUs (AMD EPYC)"}, {"method": "r²SCAN+rVV10", "program": "our DFT code", "values": {"magnetic order": "antiferromagnetic", "spin moment of Ni": 1.59}, "volume_above_measured_percent": -3.4, "vCPU_hours": 0.37, "longest_run": "Our DFT code, r²SCAN+rVV10 relaxation (3 atoms, 196 k-points, spin-polarised, 9 steps): 38 s on 4 vCPUs (AMD EPYC)"}, {"method": "r²SCAN-L", "program": "VASP 6.6.1", "qualified_as": {"magnetic order": "undecided"}, "values": {"magnetic order": "ferromagnetic", "spin moment of Ni": 1.56}, "volume_above_measured_percent": 2.8}], "functionals with a Hubbard U": [{"method": "PBE+U", "program": "our DFT code", "qualified_as": {"magnetic order": "undecided"}, "caution": "Some of these results are doubtful; see the notes after them.", "values": {"magnetic order": "ferromagnetic", "spin moment of Ni": 1.7}, "volume_above_measured_percent": 20.8, "vCPU_hours": 0.15, "longest_run": "Our DFT code, PBE+U relaxation (3 atoms, 196 k-points, spin-polarised, 14 steps): 21 s on 4 vCPUs (AMD EPYC)"}, {"method": "r²SCAN+U+rVV10", "program": "our DFT code", "values": {"magnetic order": "antiferromagnetic", "spin moment of Ni": 1.67}, "volume_above_measured_percent": -1.9, "vCPU_hours": 0.47, "longest_run": "Our DFT code, r²SCAN+U+rVV10 relaxation (3 atoms, 196 k-points, spin-polarised, 2 steps): 44 s on 4 vCPUs (Intel Xeon)"}], "hybrid functionals": [{"method": "B3LYP", "program": "our DFT code", "qualified_as": {"magnetic order": "undecided"}, "caution": "Some of these results are doubtful; see the notes after them.", "values": {"magnetic order": "antiferromagnetic", "spin moment of Ni": 1.65}, "volume_above_measured_percent": 53.2, "vCPU_hours": 4.5, "longest_run": "Our DFT code, B3LYP relaxation (6 atoms, 49 k-points, spin-polarised, 20 steps): 7.3 min on 16 vCPUs (AMD EPYC)"}, {"method": "HSE06", "program": "our DFT code", "qualified_as": {"magnetic order": "undecided"}, "values": {"magnetic order": "antiferromagnetic", "spin moment of Ni": 1.68}, "volume_above_measured_percent": 15.0, "vCPU_hours": 2.7, "longest_run": "Our DFT code, HSE06 relaxation (6 atoms, 49 k-points, spin-polarised, 10 steps): 3.5 min on 16 vCPUs (AMD EPYC)"}, {"method": "HSE06+D3", "program": "our DFT code", "caution": "Some of these results are doubtful; see the notes after them.", "values": {"magnetic order": "antiferromagnetic", "spin moment of Ni": 1.67}, "volume_above_measured_percent": -3.6, "vCPU_hours": 1.8, "longest_run": "Our DFT code, HSE06+D3 relaxation (6 atoms, 49 k-points, spin-polarised, 4 steps): 1.7 min on 16 vCPUs (AMD EPYC)", "notes_on_the_results": {"notes": ["D3's coefficients change steeply with this crystal's size, which may have given it a false cell, energy, modulus or magnetic order."]}}, {"method": "HSEsol", "program": "our DFT code", "qualified_as": {"magnetic order": "undecided"}, "values": {"magnetic order": "antiferromagnetic", "spin moment of Ni": 1.65}, "volume_above_measured_percent": 4.1, "vCPU_hours": 1.9, "longest_run": "Our DFT code, HSEsol relaxation (6 atoms, 49 k-points, spin-polarised, 8 steps): 2.2 min on 16 vCPUs (AMD EPYC)"}, {"method": "PBE0", "program": "our DFT code", "qualified_as": {"magnetic order": "undecided"}, "values": {"magnetic order": "antiferromagnetic", "spin moment of Ni": 1.68}, "volume_above_measured_percent": 14.8, "vCPU_hours": 3.1, "longest_run": "Our DFT code, PBE0 relaxation (6 atoms, 49 k-points, spin-polarised, 10 steps): 4.1 min on 16 vCPUs (AMD EPYC)"}, {"method": "r²SCAN0", "program": "our DFT code", "qualified_as": {"magnetic order": "undecided"}, "values": {"magnetic order": "antiferromagnetic", "spin moment of Ni": 1.73}, "volume_above_measured_percent": 4.2, "vCPU_hours": 1.6, "longest_run": "Our DFT code, r²SCAN0 relaxation (3 atoms, 98 k-points, spin-polarised, 4 steps): 97 s on 16 vCPUs (Intel Xeon)"}, {"method": "r²SCANh", "program": "our DFT code", "qualified_as": {"magnetic order": "undecided"}, "values": {"magnetic order": "antiferromagnetic", "spin moment of Ni": 1.66}, "volume_above_measured_percent": 3.2, "vCPU_hours": 1.4, "longest_run": "Our DFT code, r²SCANh relaxation (6 atoms, 49 k-points, spin-polarised, 4 steps): 65 s on 16 vCPUs (AMD EPYC)"}]}, "without_a_value": [{"methods": ["SCAN in VASP"], "why": "Our set-up doesn't run it."}, {"methods": ["OFR2 in VASP"], "why": "Our set-up doesn't run it."}], "notes_on_the_results": {"notes_on_several_methods": [{"methods": ["AM05", "BLYP", "revPBE", "RPBE", "revTPSS", "B3LYP"], "note": "Its relaxation moved far from the starting structure, so its bonding may differ from the real crystal's."}, {"methods": ["AM05", "BLYP", "revPBE", "RPBE", "revTPSS", "PBE+U", "B3LYP"], "note": "Its layers, chains or molecules are all but unbound in this functional, so its volume probably depends on where the relaxation stopped."}]}}